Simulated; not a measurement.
{"formula": "Mn3B4", "space_group": "Immm", "property": "cell", "units": {"volume": "Å³ per atom", "a": "Å", "b": "Å", "c": "Å"}, "notes": ["The measured volume is a single paper's, mostly at room temperature, and other papers' can differ from it by 1 or 2%.", "A calculated cell leaves out zero-point and thermal expansion, unless its method names them.", "The starting structure is a measured one from the Crystallography Open Database, with 7 atoms in the primitive cell.", "Each ground state has the lowest of a few collinear magnetic orders, which needn't be the real crystal's.", "A method without structure_from relaxed the crystal itself. Its time sums all of its runs on this crystal, with any search of magnetic orders. A method with structure_from starts from that ground state, whose runs its time leaves out, and so does one with relaxed_again_from, which then relaxes the crystal by its own method. Runs on elements and free atoms, which many crystals share, are mostly left out too. Machines differ, so like runs' times can differ severalfold. K-points are counted before symmetry."], "measured": [{"quantity": "volume", "value": 8.24, "conditions": "at an unlisted temperature", "source": "Acta Chemica Scandinavica, 1950; COD 1511484"}, {"quantity": "a", "value": 2.96, "conditions": "at an unlisted temperature", "source": "Acta Chemica Scandinavica, 1950; COD 1511484"}, {"quantity": "b", "value": 3.032, "conditions": "at an unlisted temperature", "source": "Acta Chemica Scandinavica, 1950; COD 1511484"}, {"quantity": "c", "value": 12.86, "conditions": "at an unlisted temperature", "source": "Acta Chemica Scandinavica, 1950; COD 1511484"}], "calculated": {"learned potentials": [{"method": "MACE-MPA-0 (a learned potential that was trained on PBE), at its own relaxed structure and not DFT's", "program": "UPET 0.3.1; MACE 0.3.16; ASE 3.30", "calculation": "a look by learned potentials", "values": {"volume": 7.54}, "minus_measured": {"volume": -0.7}, "vCPU_hours": 0.46, "longest_run": "The learned potentials MACE-MPA-0, PET-MAD, PET-OMat and PET-OMATPES, relaxation in each (20 atoms): 47 s on 4 vCPUs (AMD EPYC)", "time_is_shared_with": ["PET-OMATPES", "PET-OMat"]}, {"method": "PET-OMat (a learned potential that was trained on PBE), at its own relaxed structure and not DFT's", "program": "UPET 0.3.1; MACE 0.3.16; ASE 3.30", "calculation": "a look by learned potentials", "values": {"volume": 7.9}, "minus_measured": {"volume": -0.34}, "vCPU_hours": 0.46, "longest_run": "The learned potentials MACE-MPA-0, PET-MAD, PET-OMat and PET-OMATPES, relaxation in each (20 atoms): 47 s on 4 vCPUs (AMD EPYC)", "time_is_shared_with": ["PET-OMATPES", "MACE-MPA-0"]}, {"method": "PET-OMATPES (a learned potential that was trained on r²SCAN), at its own relaxed structure and not DFT's", "program": "UPET 0.3.1; MACE 0.3.16; ASE 3.30", "calculation": "a look by learned potentials", "values": {"volume": 8.14}, "minus_measured": {"volume": -0.1}, "vCPU_hours": 0.46, "longest_run": "The learned potentials MACE-MPA-0, PET-MAD, PET-OMat and PET-OMATPES, relaxation in each (20 atoms): 47 s on 4 vCPUs (AMD EPYC)", "time_is_shared_with": ["PET-OMat", "MACE-MPA-0"]}], "the local density approximation": [{"method": "LDA", "program": "our DFT code", "values": {"volume": 7.47, "a": 2.905, "b": 2.891, "c": 12.452}, "minus_measured": {"volume": -0.77, "a": -0.055, "b": -0.141, "c": -0.408}, "volume_above_measured_percent": -9.4, "magnetic_order": "ferrimagnetic", "vCPU_hours": 1.4, "longest_run": "Our DFT code, LDA relaxation (14 atoms, 378 k-points, spin-polarised, 8 steps): 1.8 min on 16 vCPUs (Intel Xeon)"}], "GGAs": [{"method": "AM05", "program": "VASP 6.6.1", "values": {"volume": 7.67, "a": 2.93, "b": 2.917, "c": 12.556}, "minus_measured": {"volume": -0.57, "a": -0.03, "b": -0.115, "c": -0.304}, "volume_above_measured_percent": -7.0, "magnetic_order": "ferrimagnetic"}, {"method": "BLYP", "program": "our DFT code", "values": {"volume": 8.26, "a": 2.972, "b": 3.053, "c": 12.737}, "minus_measured": {"volume": 0.02, "a": 0.012, "b": 0.021, "c": -0.123}, "volume_above_measured_percent": 0.1, "magnetic_order": "ferrimagnetic", "vCPU_hours": 0.75, "longest_run": "Our DFT code, BLYP single point (14 atoms, 256 k-points, spin-polarised, light settings): 25 s on 16 vCPUs (Intel Xeon)"}, {"method": "PBE", "program": "VASP 6.6.1", "values": {"volume": 7.96, "a": 2.952, "b": 2.983, "c": 12.654}, "minus_measured": {"volume": -0.28, "a": -0.008, "b": -0.049, "c": -0.206}, "volume_above_measured_percent": -3.4, "magnetic_order": "ferrimagnetic"}, {"method": "PBE", "program": "our DFT code", "values": {"volume": 7.95, "a": 2.951, "b": 2.98, "c": 12.653}, "minus_measured": {"volume": -0.29, "a": -0.009, "b": -0.052, "c": -0.207}, "volume_above_measured_percent": -3.6, "magnetic_order": "ferrimagnetic", "vCPU_hours": 0.56, "longest_run": "Our DFT code, PBE single point (14 atoms, 288 k-points, spin-polarised, light settings): 19 s on 4 vCPUs (AMD EPYC)"}, {"method": "PBEsol", "program": "our DFT code", "values": {"volume": 7.71, "a": 2.933, "b": 2.931, "c": 12.555}, "minus_measured": {"volume": -0.53, "a": -0.027, "b": -0.101, "c": -0.305}, "volume_above_measured_percent": -6.5, "magnetic_order": "ferrimagnetic", "vCPU_hours": 0.61, "longest_run": "Our DFT code, PBEsol single point (14 atoms, 288 k-points, spin-polarised, light settings): 20 s on 4 vCPUs (AMD EPYC)"}, {"method": "PBEsol", "program": "VASP 6.6.1", "values": {"volume": 7.72, "a": 2.933, "b": 2.933, "c": 12.557}, "minus_measured": {"volume": -0.52, "a": -0.027, "b": -0.099, "c": -0.303}, "volume_above_measured_percent": -6.4, "magnetic_order": "ferrimagnetic"}, {"method": "revPBE", "program": "our DFT code", "values": {"volume": 8.09, "a": 2.964, "b": 3.004, "c": 12.726}, "minus_measured": {"volume": -0.15, "a": 0.004, "b": -0.028, "c": -0.134}, "volume_above_measured_percent": -1.8, "magnetic_order": "ferrimagnetic", "vCPU_hours": 0.66, "longest_run": "Our DFT code, revPBE relaxation (14 atoms, 324 k-points, spin-polarised, 7 steps): 35 s on 16 vCPUs (AMD EPYC)"}, {"method": "RPBE", "program": "our DFT code", "values": {"volume": 8.15, "a": 2.968, "b": 3.013, "c": 12.752}, "minus_measured": {"volume": -0.09, "a": 0.008, "b": -0.019, "c": -0.108}, "volume_above_measured_percent": -1.2, "magnetic_order": "ferrimagnetic", "vCPU_hours": 0.71, "longest_run": "Our DFT code, RPBE single point (14 atoms, 288 k-points, spin-polarised, light settings): 21 s on 4 vCPUs (AMD EPYC)"}], "GGAs with dispersion forces": [{"method": "BEEF-vdW", "program": "VASP 6.6.1", "values": {"volume": 8.03, "a": 2.952, "b": 3, "c": 12.701}, "minus_measured": {"volume": -0.21, "a": -0.008, "b": -0.032, "c": -0.159}, "volume_above_measured_percent": -2.5, "magnetic_order": "ferrimagnetic, undecided"}, {"method": "optB86b-vdW", "program": "VASP 6.6.1", "values": {"volume": 7.89, "a": 2.946, "b": 2.97, "c": 12.619}, "minus_measured": {"volume": -0.35, "a": -0.014, "b": -0.062, "c": -0.241}, "volume_above_measured_percent": -4.3, "magnetic_order": "ferrimagnetic"}, {"method": "optB88-vdW", "program": "VASP 6.6.1", "values": {"volume": 7.99, "a": 2.95, "b": 3, "c": 12.637}, "minus_measured": {"volume": -0.25, "a": -0.01, "b": -0.032, "c": -0.223}, "volume_above_measured_percent": -3.1, "magnetic_order": "ferrimagnetic"}, {"method": "PBE+D3", "program": "our DFT code", "values": {"volume": 7.75, "a": 2.931, "b": 2.948, "c": 12.563}, "minus_measured": {"volume": -0.49, "a": -0.029, "b": -0.084, "c": -0.297}, "volume_above_measured_percent": -6.0, "magnetic_order": "ferrimagnetic", "vCPU_hours": 0.55, "longest_run": "Our DFT code, PBE+D3 single point (14 atoms, 288 k-points, spin-polarised, light settings): 20 s on 4 vCPUs (AMD EPYC)"}, {"method": "rev-vdW-DF2", "program": "VASP 6.6.1", "values": {"volume": 7.87, "a": 2.944, "b": 2.969, "c": 12.61}, "minus_measured": {"volume": -0.37, "a": -0.016, "b": -0.063, "c": -0.25}, "volume_above_measured_percent": -4.5, "magnetic_order": "ferrimagnetic"}, {"method": "revPBE+D3", "program": "our DFT code", "values": {"volume": 7.69, "a": 2.924, "b": 2.937, "c": 12.54}, "minus_measured": {"volume": -0.55, "a": -0.036, "b": -0.095, "c": -0.32}, "volume_above_measured_percent": -6.7, "magnetic_order": "ferrimagnetic", "vCPU_hours": 0.67, "longest_run": "Our DFT code, revPBE+D3 relaxation (14 atoms, 405 k-points, spin-polarised, 8 steps): 36 s on 16 vCPUs (AMD EPYC)"}, {"method": "rVV10", "program": "VASP 6.6.1", "values": {"volume": 7.99, "a": 2.956, "b": 2.99, "c": 12.661}, "minus_measured": {"volume": -0.25, "a": -0.004, "b": -0.042, "c": -0.199}, "volume_above_measured_percent": -3.1, "magnetic_order": "ferrimagnetic"}, {"method": "vdW-DF-cx", "program": "VASP 6.6.1", "values": {"volume": 7.83, "a": 2.943, "b": 2.954, "c": 12.603}, "minus_measured": {"volume": -0.41, "a": -0.017, "b": -0.078, "c": -0.257}, "volume_above_measured_percent": -5.1, "magnetic_order": "ferrimagnetic"}, {"method": "vdW-DF2", "program": "VASP 6.6.1", "values": {"volume": 8.31, "a": 2.977, "b": 3.064, "c": 12.763}, "minus_measured": {"volume": 0.07, "a": 0.017, "b": 0.032, "c": -0.097}, "volume_above_measured_percent": 0.9, "magnetic_order": "ferrimagnetic"}, {"method": "vdW-DF3-opt2", "program": "VASP 6.6.1", "values": {"volume": 7.84, "a": 2.941, "b": 2.963, "c": 12.596}, "minus_measured": {"volume": -0.4, "a": -0.019, "b": -0.069, "c": -0.264}, "volume_above_measured_percent": -4.9, "magnetic_order": "ferrimagnetic"}], "meta-GGAs": [{"method": "LAK", "program": "VASP 6.6.1", "values": {"volume": 8.5, "a": 2.959, "b": 3.088, "c": 13.019}, "minus_measured": {"volume": 0.26, "a": -0.001, "b": 0.056, "c": 0.159}, "volume_above_measured_percent": 3.1, "magnetic_order": "ferromagnetic, undecided"}, {"method": "MS2", "program": "VASP 6.6.1", "notes": ["In our tests on magnetic metals, MS2's runs in VASP on one structure settled in states up to 0.17 eV per atom apart."], "values": {"volume": 7.99, "a": 2.929, "b": 2.988, "c": 12.785}, "minus_measured": {"volume": -0.25, "a": -0.031, "b": -0.044, "c": -0.075}, "volume_above_measured_percent": -3.1, "magnetic_order": "ferromagnetic"}, {"method": "revTPSS", "program": "VASP 6.6.1", "values": {"volume": 7.79, "a": 2.934, "b": 2.952, "c": 12.59}, "minus_measured": {"volume": -0.45, "a": -0.026, "b": -0.08, "c": -0.27}, "volume_above_measured_percent": -5.5, "magnetic_order": "ferrimagnetic"}, {"method": "r²SCAN", "program": "our DFT code", "values": {"volume": 8.13, "a": 2.943, "b": 3.004, "c": 12.876}, "minus_measured": {"volume": -0.11, "a": -0.017, "b": -0.028, "c": 0.016}, "volume_above_measured_percent": -1.4, "magnetic_order": "ferromagnetic", "vCPU_hours": 0.96, "longest_run": "Our DFT code, r²SCAN single point (14 atoms, 780 k-points, spin-polarised): 24 s on 16 vCPUs (AMD EPYC)"}, {"method": "r²SCAN", "program": "VASP 6.6.1", "values": {"volume": 8.15, "a": 2.944, "b": 3.009, "c": 12.886}, "minus_measured": {"volume": -0.09, "a": -0.016, "b": -0.023, "c": 0.026}, "volume_above_measured_percent": -1.1, "magnetic_order": "ferromagnetic"}, {"method": "r²SCAN+D3", "program": "our DFT code", "values": {"volume": 8.03, "a": 2.934, "b": 2.987, "c": 12.832}, "minus_measured": {"volume": -0.21, "a": -0.026, "b": -0.045, "c": -0.028}, "volume_above_measured_percent": -2.6, "magnetic_order": "ferromagnetic", "vCPU_hours": 1.1, "longest_run": "Our DFT code, r²SCAN+D3 relaxation (14 atoms, 324 k-points, spin-polarised, 6 steps): 26 s on 16 vCPUs (AMD EPYC)"}, {"method": "r²SCAN+D4", "program": "our DFT code", "values": {"volume": 8.04, "a": 2.936, "b": 2.988, "c": 12.835}, "minus_measured": {"volume": -0.2, "a": -0.024, "b": -0.044, "c": -0.025}, "volume_above_measured_percent": -2.5, "magnetic_order": "ferromagnetic", "vCPU_hours": 0.88, "longest_run": "Our DFT code, r²SCAN+D4 single point (14 atoms, 288 k-points, spin-polarised, light settings): 20 s on 4 vCPUs (AMD EPYC)"}, {"method": "r²SCAN+rVV10", "program": "our DFT code", "values": {"volume": 8.08, "a": 2.939, "b": 2.995, "c": 12.857}, "minus_measured": {"volume": -0.16, "a": -0.021, "b": -0.037, "c": -0.003}, "volume_above_measured_percent": -1.9, "magnetic_order": "ferromagnetic", "vCPU_hours": 1.2, "longest_run": "Our DFT code, r²SCAN+rVV10 relaxation (7 atoms, 243 k-points, spin-polarised, 6 steps): 21 s on 16 vCPUs (Intel Xeon)"}, {"method": "SCAN", "program": "VASP 6.6.1", "values": {"volume": 8.08, "a": 2.936, "b": 3.005, "c": 12.822}, "minus_measured": {"volume": -0.16, "a": -0.024, "b": -0.027, "c": -0.038}, "volume_above_measured_percent": -2.0, "magnetic_order": "ferromagnetic"}], "hybrid functionals": [{"method": "B3LYP", "program": "our DFT code", "values": {"volume": 8.51, "a": 2.954, "b": 3.102, "c": 13.005}, "minus_measured": {"volume": 0.27, "a": -0.006, "b": 0.07, "c": 0.145}, "volume_above_measured_percent": 3.3, "magnetic_order": "ferromagnetic, undecided", "vCPU_hours": 27, "longest_run": "Our DFT code, B3LYP relaxation (14 atoms, 100 k-points, spin-polarised, 9 steps): 41 min on 16 vCPUs (Intel Xeon)"}, {"method": "HSE06", "program": "our DFT code", "values": {"volume": 8.97, "a": 3.006, "b": 3.224, "c": 12.959}, "minus_measured": {"volume": 0.73, "a": 0.046, "b": 0.192, "c": 0.099}, "volume_above_measured_percent": 8.8, "magnetic_order": "antiferromagnetic, undecided", "vCPU_hours": 14, "longest_run": "Our DFT code, HSE06 relaxation (14 atoms, 100 k-points, spin-polarised, 15 steps): 22 min on 16 vCPUs (AMD EPYC)"}, {"method": "HSE06+D3", "program": "our DFT code", "values": {"volume": 8.12, "a": 2.923, "b": 3.022, "c": 12.865}, "minus_measured": {"volume": -0.12, "a": -0.037, "b": -0.01, "c": 0.005}, "volume_above_measured_percent": -1.6, "magnetic_order": "ferromagnetic, undecided", "vCPU_hours": 11, "longest_run": "Our DFT code, HSE06+D3 relaxation (14 atoms, 100 k-points, spin-polarised, 8 steps): 23 min on 16 vCPUs (Intel Xeon)"}, {"method": "HSEsol", "program": "our DFT code", "values": {"volume": 8.16, "a": 2.931, "b": 3.023, "c": 12.891}, "minus_measured": {"volume": -0.08, "a": -0.029, "b": -0.009, "c": 0.031}, "volume_above_measured_percent": -1.0, "magnetic_order": "ferromagnetic, undecided", "vCPU_hours": 8.1, "longest_run": "Our DFT code, HSEsol relaxation (14 atoms, 100 k-points, spin-polarised, 9 steps): 14 min on 16 vCPUs (AMD EPYC)"}, {"method": "PBE0", "program": "our DFT code", "values": {"volume": 8.78, "a": 2.995, "b": 3.186, "c": 12.888}, "minus_measured": {"volume": 0.54, "a": 0.035, "b": 0.154, "c": 0.028}, "volume_above_measured_percent": 6.5, "magnetic_order": "ferrimagnetic, undecided", "vCPU_hours": 25, "longest_run": "Our DFT code, PBE0 relaxation (14 atoms, 100 k-points, spin-polarised, 9 steps): 41 min on 16 vCPUs (Intel Xeon)"}, {"method": "r²SCAN0", "program": "our DFT code", "values": {"volume": 9.75, "a": 3.032, "b": 3.378, "c": 13.327}, "minus_measured": {"volume": 1.51, "a": 0.072, "b": 0.346, "c": 0.467}, "volume_above_measured_percent": 18.3, "magnetic_order": "antiferromagnetic, undecided", "vCPU_hours": 29, "longest_run": "Our DFT code, r²SCAN0 relaxation (14 atoms, 100 k-points, spin-polarised, 11 steps): 26 min on 16 vCPUs (AMD EPYC)"}, {"method": "r²SCANh", "program": "our DFT code", "values": {"volume": 8.28, "a": 2.942, "b": 3.044, "c": 12.947}, "minus_measured": {"volume": 0.04, "a": -0.018, "b": 0.012, "c": 0.087}, "volume_above_measured_percent": 0.5, "magnetic_order": "ferromagnetic, undecided", "vCPU_hours": 13, "longest_run": "Our DFT code, r²SCANh relaxation (14 atoms, 100 k-points, spin-polarised, 9 steps): 27 min on 16 vCPUs (AMD EPYC)"}]}, "without_a_value": [{"methods": ["PBE+U in our DFT code"], "why": "Our set-up doesn't run it: PBE+U's Hubbard U and elements' energies were fitted to oxides, and don't hold in an alloy."}, {"methods": ["r²SCAN-L in VASP"], "why": "Our set-up doesn't run it."}, {"methods": ["OFR2 in VASP"], "why": "Our set-up doesn't run it."}]}